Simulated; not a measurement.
{"formula": "GaF3", "space_group": "R-3c", "property": "formation and cohesive energy", "units": {"formation energy": "eV per atom", "cohesive energy": "eV per atom"}, "notes": ["A measured enthalpy of formation is usually for about 298 K, and from the elements in their standard states. It includes zero-point motion and the heat that the compound and its elements take up from 0 K, which a calculated formation energy leaves out.", "The measured volume is a single paper's, mostly at room temperature, and other papers' can differ from it by 1 or 2%.", "The starting structure is a measured one from the Crystallography Open Database, with 8 atoms in the primitive cell.", "A method without structure_from relaxed the crystal itself. Its time sums all of its runs on this crystal, with any search of magnetic orders. A method with structure_from starts from that ground state, whose runs its time leaves out, and so does one with relaxed_again_from, which then relaxes the crystal by its own method. Runs on elements and free atoms, which many crystals share, are mostly left out too. Machines differ, so like runs' times can differ severalfold. K-points are counted before symmetry."], "measured": [{"quantity": "enthalpy of formation", "value": -3.01, "conditions": "at 298 K, taken here to be of the form with space group R-3c", "source": "quoted by Stevanović et al., Physical Review B, 2012"}, {"quantity": "cohesive energy", "value": 4.33, "conditions": "as an enthalpy, which we made from the first enthalpy of formation above and the elements' measured enthalpies of atomisation at 298 K", "source": "for the elements, McBride et al., NASA Glenn Coefficients for Calculating Thermodynamic Properties of Individual Species, 2002; Cox et al., CODATA Key Values for Thermodynamics, 1989", "remark": "Vibrations, and the free atoms' spin–orbit coupling, usually put such a value below the cohesive energy that is calculated without them, most of all with light or with heavy elements."}], "calculated": {"learned potentials": [{"method": "MACE-MPA-0 (a learned potential that was trained on PBE), at its own relaxed structure and not DFT's", "program": "UPET 0.3.1; MACE 0.3.16; ASE 3.30", "values": {"formation energy": -2.583}, "minus_measured": {"formation energy": 0.427}, "vCPU_hours": 0.29, "longest_run": "The learned potentials MACE-MPA-0, PET-MAD, PET-OMat and PET-OMATPES, relaxation in each (40 atoms): 52 s on 4 vCPUs (AMD EPYC)", "time_is_shared_with": ["PET-MAD", "PET-OMATPES", "PET-OMat"]}, {"method": "PET-MAD (a learned potential that was trained on r²SCAN), at its own relaxed structure and not DFT's", "program": "UPET 0.3.1; MACE 0.3.16; ASE 3.30", "values": {"formation energy": -2.908}, "minus_measured": {"formation energy": 0.102}, "vCPU_hours": 0.29, "longest_run": "The learned potentials MACE-MPA-0, PET-MAD, PET-OMat and PET-OMATPES, relaxation in each (40 atoms): 52 s on 4 vCPUs (AMD EPYC)", "time_is_shared_with": ["PET-OMATPES", "PET-OMat", "MACE-MPA-0"]}, {"method": "PET-OMat (a learned potential that was trained on PBE), at its own relaxed structure and not DFT's", "program": "UPET 0.3.1; MACE 0.3.16; ASE 3.30", "values": {"formation energy": -2.573}, "minus_measured": {"formation energy": 0.437}, "vCPU_hours": 0.29, "longest_run": "The learned potentials MACE-MPA-0, PET-MAD, PET-OMat and PET-OMATPES, relaxation in each (40 atoms): 52 s on 4 vCPUs (AMD EPYC)", "time_is_shared_with": ["PET-MAD", "PET-OMATPES", "MACE-MPA-0"]}, {"method": "PET-OMATPES (a learned potential that was trained on r²SCAN), at its own relaxed structure and not DFT's", "program": "UPET 0.3.1; MACE 0.3.16; ASE 3.30", "values": {"formation energy": -2.885}, "minus_measured": {"formation energy": 0.125}, "vCPU_hours": 0.29, "longest_run": "The learned potentials MACE-MPA-0, PET-MAD, PET-OMat and PET-OMATPES, relaxation in each (40 atoms): 52 s on 4 vCPUs (AMD EPYC)", "time_is_shared_with": ["PET-MAD", "PET-OMat", "MACE-MPA-0"]}], "the local density approximation": [{"method": "LDA", "program": "our DFT code", "notes": ["Its PAW files were made for PBE, and in tests two programs' LDA formation energies typically differed by 0.01 eV per atom, and by 0.02 in oxides."], "values": {"formation energy": -2.852}, "minus_measured": {"formation energy": 0.158}, "volume_above_measured_percent": -7.5, "vCPU_hours": 0.028, "longest_run": "Our DFT code, LDA relaxation (8 atoms, 100 k-points, 7 steps): 8 s on 4 vCPUs (AMD EPYC)"}], "GGAs": [{"method": "BLYP", "program": "our DFT code", "values": {"formation energy": -2.623}, "minus_measured": {"formation energy": 0.387}, "volume_above_measured_percent": 10.3, "vCPU_hours": 0.036, "longest_run": "Our DFT code, BLYP relaxation (8 atoms, 100 k-points, 8 steps): 12 s on 4 vCPUs (AMD EPYC)"}, {"method": "PBE", "program": "VASP 6.6.1", "values": {"formation energy": -2.577}, "minus_measured": {"formation energy": 0.433}, "volume_above_measured_percent": 6.7}, {"method": "PBE", "program": "our DFT code", "values": {"formation energy": -2.585}, "minus_measured": {"formation energy": 0.425}, "volume_above_measured_percent": 6.3, "vCPU_hours": 0.026, "longest_run": "Our DFT code, PBE relaxation (8 atoms, 100 k-points, 8 steps): 8 s on 4 vCPUs (AMD EPYC)"}, {"method": "PBEsol", "program": "our DFT code", "values": {"formation energy": -2.628}, "minus_measured": {"formation energy": 0.382}, "volume_above_measured_percent": 0.0, "vCPU_hours": 0.026, "longest_run": "Our DFT code, PBEsol relaxation (8 atoms, 100 k-points, 6 steps): 9 s on 4 vCPUs (AMD EPYC)"}, {"method": "PBEsol", "program": "VASP 6.6.1", "values": {"formation energy": -2.619}, "minus_measured": {"formation energy": 0.391}, "volume_above_measured_percent": 0.4}, {"method": "revPBE", "program": "our DFT code", "values": {"formation energy": -2.468}, "minus_measured": {"formation energy": 0.542}, "volume_above_measured_percent": 12.0, "vCPU_hours": 0.046, "longest_run": "Our DFT code, revPBE relaxation (8 atoms, 100 k-points, 9 steps): 18 s on 4 vCPUs (AMD EPYC)"}, {"method": "RPBE", "program": "our DFT code", "values": {"formation energy": -2.479}, "minus_measured": {"formation energy": 0.531}, "volume_above_measured_percent": 13.0, "vCPU_hours": 0.044, "longest_run": "Our DFT code, RPBE relaxation (8 atoms, 100 k-points, 9 steps): 14 s on 4 vCPUs (AMD EPYC)"}], "GGAs with dispersion forces": [{"method": "BEEF-vdW", "program": "VASP 6.6.1", "values": {"formation energy": -2.672}, "minus_measured": {"formation energy": 0.338}, "volume_above_measured_percent": 6.1}, {"method": "optB86b-vdW", "program": "VASP 6.6.1", "values": {"formation energy": -2.702}, "minus_measured": {"formation energy": 0.308}, "volume_above_measured_percent": -2.3}, {"method": "optB88-vdW", "program": "VASP 6.6.1", "values": {"formation energy": -2.742}, "minus_measured": {"formation energy": 0.268}, "volume_above_measured_percent": -1.8}, {"method": "PBE+D3", "program": "our DFT code", "values": {"formation energy": -2.608}, "minus_measured": {"formation energy": 0.402}, "volume_above_measured_percent": 1.7, "vCPU_hours": 0.033, "longest_run": "Our DFT code, PBE+D3 relaxation (8 atoms, 100 k-points, 5 steps): 11 s on 4 vCPUs (Intel Xeon)"}, {"method": "rev-vdW-DF2", "program": "VASP 6.6.1", "values": {"formation energy": -2.677}, "minus_measured": {"formation energy": 0.333}, "volume_above_measured_percent": -0.9}, {"method": "revPBE+D3", "program": "our DFT code", "values": {"formation energy": -2.512}, "minus_measured": {"formation energy": 0.498}, "volume_above_measured_percent": 3.0, "vCPU_hours": 0.029, "longest_run": "Our DFT code, revPBE+D3 single point (8 atoms, 100 k-points, spin-polarised): 7 s on 4 vCPUs (AMD EPYC)"}, {"method": "rVV10", "program": "VASP 6.6.1", "values": {"formation energy": -2.688}, "minus_measured": {"formation energy": 0.322}, "volume_above_measured_percent": -0.1}, {"method": "vdW-DF-cx", "program": "VASP 6.6.1", "values": {"formation energy": -2.649}, "minus_measured": {"formation energy": 0.361}, "volume_above_measured_percent": -1.4}, {"method": "vdW-DF2", "program": "VASP 6.6.1", "values": {"formation energy": -2.718}, "minus_measured": {"formation energy": 0.292}, "volume_above_measured_percent": 5.1}, {"method": "vdW-DF3-opt2", "program": "VASP 6.6.1", "values": {"formation energy": -2.707}, "minus_measured": {"formation energy": 0.303}, "volume_above_measured_percent": -2.2}, {"method": "BEEF-vdW, with its ensemble's spread", "program": "VASP 6.6.1", "relaxed_again_from": "r²SCAN", "uncertainty_of_the_calculation": {"formation energy": 0.22}, "values": {"formation energy": -2.672}, "minus_measured": {"formation energy": 0.338}}], "meta-GGAs": [{"method": "LAK", "program": "VASP 6.6.1", "values": {"formation energy": -3.031}, "minus_measured": {"formation energy": -0.021}, "volume_above_measured_percent": -1.9}, {"method": "MS2", "program": "VASP 6.6.1", "values": {"formation energy": -2.562}, "minus_measured": {"formation energy": 0.448}, "volume_above_measured_percent": -0.5}, {"method": "OFR2", "program": "VASP 6.6.1", "notes": ["In our tests this functional took one or more elements, which it isn't run on, to energies that seem too low by over 0.1 eV per atom. A compound could do the same."], "values": {"formation energy": -2.599}, "minus_measured": {"formation energy": 0.411}, "volume_above_measured_percent": -3.4}, {"method": "revTPSS", "program": "VASP 6.6.1", "notes": ["In our tests this functional took one or more elements, which it isn't run on, to energies that seem too low by over 0.1 eV per atom. A compound could do the same."], "values": {"formation energy": -2.573}, "minus_measured": {"formation energy": 0.437}, "volume_above_measured_percent": 3.8}, {"method": "r²SCAN", "program": "our DFT code", "values": {"formation energy": -2.903, "cohesive energy": 4.27}, "minus_measured": {"formation energy": 0.107, "cohesive energy": -0.06}, "volume_above_measured_percent": -2.1, "vCPU_hours": 0.03, "longest_run": "Our DFT code, r²SCAN relaxation (8 atoms, 100 k-points, 6 steps): 7 s on 4 vCPUs (AMD EPYC)"}, {"method": "r²SCAN", "program": "VASP 6.6.1", "values": {"formation energy": -2.891, "cohesive energy": 4.23}, "minus_measured": {"formation energy": 0.119, "cohesive energy": -0.1}, "volume_above_measured_percent": -1.6}, {"method": "r²SCAN", "program": "ABINIT 10.8.3", "notes": ["With this program's PAW files, the formation energies of some oxides, nitrides and fluorides lay 0.04 to 0.07 eV per atom from another program's in tests."], "values": {"formation energy": -2.882}, "minus_measured": {"formation energy": 0.128}, "volume_above_measured_percent": -1.5}, {"method": "r²SCAN+D3", "program": "our DFT code", "values": {"formation energy": -2.917}, "minus_measured": {"formation energy": 0.093}, "volume_above_measured_percent": -3.9, "vCPU_hours": 0.044, "longest_run": "Our DFT code, r²SCAN+D3 relaxation (8 atoms, 100 k-points, 5 steps): 12 s on 4 vCPUs (AMD EPYC)"}, {"method": "r²SCAN+D4", "program": "our DFT code", "values": {"formation energy": -2.923}, "minus_measured": {"formation energy": 0.087}, "volume_above_measured_percent": -4.1, "vCPU_hours": 0.046, "longest_run": "Our DFT code, r²SCAN+D4 relaxation (8 atoms, 100 k-points, 6 steps): 16 s on 4 vCPUs (AMD EPYC)"}, {"method": "r²SCAN+rVV10", "program": "our DFT code", "values": {"formation energy": -2.944, "cohesive energy": 4.37}, "minus_measured": {"formation energy": 0.066, "cohesive energy": 0.04}, "volume_above_measured_percent": -5.5, "vCPU_hours": 0.067, "longest_run": "Our DFT code, r²SCAN+rVV10 relaxation (8 atoms, 100 k-points, 6 steps): 28 s on 4 vCPUs (AMD EPYC)"}, {"method": "r²SCAN-L", "program": "VASP 6.6.1", "notes": ["In our tests this functional took one or more elements, which it isn't run on, to energies that seem too low by over 0.1 eV per atom. A compound could do the same."], "values": {"formation energy": -2.715}, "minus_measured": {"formation energy": 0.295}, "volume_above_measured_percent": -0.5}], "hybrid functionals": [{"method": "B3LYP", "program": "our DFT code", "values": {"formation energy": -2.838}, "minus_measured": {"formation energy": 0.172}, "volume_above_measured_percent": 6.8, "vCPU_hours": 0.22, "longest_run": "Our DFT code, B3LYP relaxation (8 atoms, 50 k-points, 8 steps): 33 s on 16 vCPUs (AMD EPYC)"}, {"method": "HSE06", "program": "our DFT code", "values": {"formation energy": -2.785}, "minus_measured": {"formation energy": 0.225}, "volume_above_measured_percent": 3.7, "vCPU_hours": 0.78, "longest_run": "Our DFT code, HSE06 relaxation (8 atoms, 50 k-points, 5 steps): 2.6 min on 16 vCPUs (AMD EPYC)"}, {"method": "HSE06", "program": "VASP 6.6.1", "values": {"formation energy": -2.763}, "minus_measured": {"formation energy": 0.247}, "volume_above_measured_percent": 4.0}, {"method": "HSE06+D3", "program": "our DFT code", "values": {"formation energy": -2.79}, "minus_measured": {"formation energy": 0.22}, "volume_above_measured_percent": -1.1, "vCPU_hours": 0.32, "longest_run": "Our DFT code, HSE06+D3 relaxation (8 atoms, 50 k-points, 5 steps): 42 s on 16 vCPUs (AMD EPYC)"}, {"method": "HSEsol", "program": "our DFT code", "values": {"formation energy": -2.823}, "minus_measured": {"formation energy": 0.187}, "volume_above_measured_percent": -0.9, "vCPU_hours": 0.23, "longest_run": "Our DFT code, HSEsol relaxation (8 atoms, 50 k-points, 6 steps): 34 s on 16 vCPUs (AMD EPYC)"}, {"method": "PBE0", "program": "our DFT code", "values": {"formation energy": -2.794}, "minus_measured": {"formation energy": 0.216}, "volume_above_measured_percent": 3.6, "vCPU_hours": 0.18, "longest_run": "Our DFT code, PBE0 relaxation (8 atoms, 50 k-points, 5 steps): 27 s on 16 vCPUs (AMD EPYC)"}, {"method": "r²SCAN0", "program": "our DFT code", "values": {"formation energy": -3.026}, "minus_measured": {"formation energy": -0.016}, "volume_above_measured_percent": -2.4, "vCPU_hours": 0.25, "longest_run": "Our DFT code, r²SCAN0 relaxation (8 atoms, 50 k-points, 6 steps): 37 s on 16 vCPUs (AMD EPYC)"}, {"method": "r²SCANh", "program": "our DFT code", "values": {"formation energy": -2.953}, "minus_measured": {"formation energy": 0.057}, "volume_above_measured_percent": -2.7, "vCPU_hours": 0.27, "longest_run": "Our DFT code, r²SCANh relaxation (8 atoms, 50 k-points, 4 steps): 32 s on 16 vCPUs (AMD EPYC)"}], "the RPA": [{"method": "RPA", "program": "VASP 6.6.1", "structure_from": "r²SCAN", "uncertainty_of_the_calculation": {"formation energy": 0.03, "cohesive energy": 0.05}, "notes": ["The RPA's orbitals, r²SCAN's and not PBEsol's, were chosen here partly because they matched measured energies and volumes slightly better, in tests that may have included this crystal."], "values": {"formation energy": -2.81, "cohesive energy": 4.04}, "minus_measured": {"formation energy": 0.2, "cohesive energy": -0.29}}], "quantum Monte Carlo and coupled clusters": [{"method": "AFQMC", "program": "Our DFT code; VASP 6.6.1", "structure_from": "r²SCAN", "uncertainty_of_the_calculation": {"cohesive energy": 0.11}, "notes": ["Our DFT code calculated the energy by auxiliary-field quantum Monte Carlo (AFQMC) for the structure that r²SCAN relaxed, in a supercell of 8 atoms at one k-point, with a basis made from PBEsol's orbitals. VASP carried it to the infinite crystal by the random-phase approximation (RPA) on Hartree–Fock orbitals."], "values": {"cohesive energy": 4.26}, "minus_measured": {"cohesive energy": -0.07}}, {"method": "diffusion Monte Carlo", "program": "QMCPACK 4.4.0; Quantum ESPRESSO 7.5", "structure_from": "r²SCAN", "uncertainty_of_the_calculation": {"cohesive energy": 0.08}, "notes": ["In our tests, compounds of Ga, Ge, In, Sn, Pb and Bi, whose pseudopotentials have the outer d shell in the core, were bound from 0.5 eV too strongly to 1.2 too weakly for each such atom, so the cohesive energy of GaF₃ may be off by up to 0.30 eV per atom, beyond its error."], "values": {"cohesive energy": 4.48}, "minus_measured": {"cohesive energy": 0.15}}]}, "without_a_value": [{"methods": ["AM05 in VASP"], "why": "It ran, and gave no value of this that we count. Its report says: Elemental F couldn't be calculated in AM05, so there is no formation energy."}, {"methods": ["SCAN in VASP"], "why": "It gave no result. The electrons did not reach self-consistency."}]}